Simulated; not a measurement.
{"formula": "Y3Fe5O12", "space_group": "Ia-3d", "property": "magnetic order and moments", "units": {"net spin moment": "μB per formula unit"}, "notes": ["A real order can be non-collinear, or repeat over a longer distance than any of the few arrangements that are calculated.", "A measured moment includes the orbital part, which a calculation without spin–orbit coupling leaves out.", "The measured volume is a single paper's, mostly at room temperature, and other papers' can differ from it by 1 or 2%.", "A ground state's magnetic order is among collinear orders.", "A ground state's net spin moment is of the spins alone.", "A hybrid's magnetic order is among a few collinear orders from r²SCAN's search.", "The starting structure is a measured one from the Crystallography Open Database, with 80 atoms in the primitive cell.", "The ground states with a U are in r²SCAN+U (U = 2.5 eV on Fe) and PBE+U (U = 3.5 eV on Fe).", "Each ground state has the lowest of a few collinear magnetic orders, which needn't be the real crystal's.", "A method without structure_from relaxed the crystal itself. Its time sums all of its runs on this crystal, with any search of magnetic orders. A method with structure_from starts from that ground state, whose runs its time leaves out, and so does one with relaxed_again_from, which then relaxes the crystal by its own method. Runs on elements and free atoms, which many crystals share, are mostly left out too. Machines differ, so like runs' times can differ severalfold. K-points are counted before symmetry."], "measured": [{"quantity": "magnetic order", "value": "ferrimagnetic", "conditions": "at 10 to 300 K, by inelastic polarised neutron scattering, on a single crystal", "source": "Nambu and Shamoto, arXiv:2106.15752, 2021"}, {"quantity": "net moment", "value": 5, "conditions": "roughly, at 5.5 K, by vibrating-sample magnetometry, on a single crystal", "source": "Kikkawa et al., arXiv:1706.07559, 2017"}], "calculated": {"the local density approximation": [{"method": "LDA", "program": "our DFT code", "values": {"magnetic order": "ferrimagnetic", "net spin moment": 5.0}, "minus_measured": {"net spin moment": 0.0}, "volume_above_measured_percent": -6.8, "vCPU_hours": 104, "longest_run": "Our DFT code, LDA single point (160 atoms, 16 k-points, spin-polarised, light settings): 39 min on 16 vCPUs (AMD EPYC)"}], "GGAs": [{"method": "BLYP", "program": "our DFT code", "values": {"magnetic order": "ferrimagnetic", "net spin moment": 5.0}, "minus_measured": {"net spin moment": 0.0}, "volume_above_measured_percent": 4.2, "vCPU_hours": 281, "longest_run": "Our DFT code, BLYP relaxation (80 atoms, 4×4×4 k-mesh, spin-polarised, 6 steps): 1.7 h on 32 vCPUs (AMD EPYC)"}, {"method": "PBE", "program": "VASP 6.6.1", "qualified_as": {"magnetic order": "undecided"}, "values": {"magnetic order": "ferrimagnetic", "net spin moment": 5.0}, "minus_measured": {"net spin moment": 0.0}, "volume_above_measured_percent": 1.0}, {"method": "PBE", "program": "our DFT code", "values": {"magnetic order": "ferrimagnetic", "net spin moment": 5.0}, "minus_measured": {"net spin moment": 0.0}, "volume_above_measured_percent": 1.0, "vCPU_hours": 80, "longest_run": "Our DFT code, PBE single point (80 atoms, 3×3×3 k-mesh, spin-polarised, light settings): 19 min on 32 vCPUs (Intel Xeon)"}, {"method": "PBEsol", "program": "our DFT code", "values": {"magnetic order": "ferrimagnetic", "net spin moment": 5.0}, "minus_measured": {"net spin moment": 0.0}, "volume_above_measured_percent": -3.2, "vCPU_hours": 286, "longest_run": "Our DFT code, PBEsol single point (160 atoms, 16 k-points, spin-polarised, light settings): 2.6 h on 32 vCPUs (Intel Xeon)"}, {"method": "PBEsol", "program": "VASP 6.6.1", "qualified_as": {"magnetic order": "undecided"}, "values": {"magnetic order": "ferrimagnetic", "net spin moment": 5.0}, "minus_measured": {"net spin moment": 0.0}, "volume_above_measured_percent": -3.1}, {"method": "revPBE", "program": "our DFT code", "values": {"magnetic order": "ferrimagnetic", "net spin moment": 5.0}, "minus_measured": {"net spin moment": 0.0}, "volume_above_measured_percent": 3.3, "vCPU_hours": 178, "longest_run": "Our DFT code, revPBE relaxation (160 atoms, 16 k-points, spin-polarised, 11 steps): 7.5 h on 16 vCPUs (Intel Xeon)"}, {"method": "RPBE", "program": "our DFT code", "values": {"magnetic order": "ferrimagnetic", "net spin moment": 5.0}, "minus_measured": {"net spin moment": 0.0}, "volume_above_measured_percent": 4.2, "vCPU_hours": 232, "longest_run": "Our DFT code, RPBE relaxation (160 atoms, 16 k-points, spin-polarised, 11 steps): 10 h on 16 vCPUs (Intel Xeon)"}], "GGAs with dispersion forces": [{"method": "BEEF-vdW", "program": "VASP 6.6.1", "qualified_as": {"magnetic order": "undecided"}, "values": {"magnetic order": "ferrimagnetic", "net spin moment": 5.0}, "minus_measured": {"net spin moment": 0.0}, "volume_above_measured_percent": 2.6}, {"method": "PBE+D3", "program": "our DFT code", "qualified_as": {"magnetic order": "its energy against the other sort of order wasn't established"}, "caution": "Some of these results are doubtful; see the notes after them.", "values": {"magnetic order": "ferrimagnetic", "net spin moment": 5.0}, "minus_measured": {"net spin moment": 0.0}, "volume_above_measured_percent": -0.8, "vCPU_hours": 222, "longest_run": "Our DFT code, PBE+D3 relaxation (80 atoms, 3×3×3 k-mesh, spin-polarised, 8 steps): 91 min on 32 vCPUs (Intel Xeon)", "notes_on_the_results": {"notes": ["Parallel spins stay a metal, where this order has a gap. They may have missed a filling of the orbitals that would give them one too, so the difference between the two may not be a coupling of the spins, and isn't counted as one."]}}, {"method": "rev-vdW-DF2", "program": "VASP 6.6.1", "qualified_as": {"magnetic order": "undecided"}, "caution": "Some of these results are doubtful; see the notes after them.", "values": {"magnetic order": "ferrimagnetic", "net spin moment": 5.0}, "minus_measured": {"net spin moment": 0.0}, "volume_above_measured_percent": -1.1, "notes_on_the_results": {"notes": ["Parallel spins stay a metal, where this order has a gap. They may have missed a filling of the orbitals that would give them one too, so the difference between the two may not be a coupling of the spins, and isn't counted as one."]}}, {"method": "revPBE+D3", "program": "our DFT code", "values": {"magnetic order": "ferrimagnetic", "net spin moment": 5.0}, "minus_measured": {"net spin moment": 0.0}, "volume_above_measured_percent": -0.2, "vCPU_hours": 129, "longest_run": "Our DFT code, revPBE+D3 relaxation (160 atoms, 16 k-points, spin-polarised, 9 steps): 3.8 h on 16 vCPUs (Intel Xeon)"}, {"method": "rVV10", "program": "VASP 6.6.1", "qualified_as": {"magnetic order": "undecided"}, "caution": "Some of these results are doubtful; see the notes after them.", "values": {"magnetic order": "ferrimagnetic", "net spin moment": 5.0}, "minus_measured": {"net spin moment": 0.0}, "volume_above_measured_percent": 1.5, "notes_on_the_results": {"notes": ["Parallel spins stay a metal, where this order has a gap. They may have missed a filling of the orbitals that would give them one too, so the difference between the two may not be a coupling of the spins, and isn't counted as one."]}}, {"method": "vdW-DF2", "program": "VASP 6.6.1", "qualified_as": {"magnetic order": "undecided"}, "values": {"magnetic order": "ferrimagnetic", "net spin moment": 5.0}, "minus_measured": {"net spin moment": 0.0}, "volume_above_measured_percent": 6.1}], "meta-GGAs": [{"method": "LAK", "program": "VASP 6.6.1", "qualified_as": {"magnetic order": "undecided"}, "values": {"magnetic order": "ferrimagnetic", "net spin moment": 5.0}, "minus_measured": {"net spin moment": 0.0}, "volume_above_measured_percent": 2.6}, {"method": "r²SCAN", "program": "our DFT code", "values": {"magnetic order": "ferrimagnetic", "net spin moment": 5.0}, "minus_measured": {"net spin moment": 0.0}, "volume_above_measured_percent": -0.5, "vCPU_hours": 57, "longest_run": "Our DFT code, r²SCAN single point (80 atoms, 3×3×3 k-mesh, spin-polarised, light settings): 8.5 min on 16 vCPUs (Intel Xeon)"}, {"method": "r²SCAN", "program": "VASP 6.6.1", "qualified_as": {"magnetic order": "undecided"}, "values": {"magnetic order": "ferrimagnetic", "net spin moment": 5.0}, "minus_measured": {"net spin moment": 0.0}, "volume_above_measured_percent": 0.9}, {"method": "r²SCAN+D3", "program": "our DFT code", "values": {"magnetic order": "ferrimagnetic", "net spin moment": 5.0}, "minus_measured": {"net spin moment": 0.0}, "volume_above_measured_percent": -1.3, "vCPU_hours": 59, "longest_run": "Our DFT code, r²SCAN+D3 single point (160 atoms, 8 k-points, spin-polarised, light settings): 10 min on 16 vCPUs (Intel Xeon)"}, {"method": "r²SCAN+D4", "program": "our DFT code", "values": {"magnetic order": "ferrimagnetic", "net spin moment": 5.0}, "minus_measured": {"net spin moment": 0.0}, "volume_above_measured_percent": -1.2, "vCPU_hours": 58, "longest_run": "Our DFT code, r²SCAN+D4 single point (80 atoms, 3×3×3 k-mesh, spin-polarised, light settings): 10 min on 16 vCPUs (Intel Xeon)"}, {"method": "r²SCAN+rVV10", "program": "our DFT code", "values": {"magnetic order": "ferrimagnetic", "net spin moment": 5.0}, "minus_measured": {"net spin moment": 0.0}, "volume_above_measured_percent": -1.4, "vCPU_hours": 58, "longest_run": "Our DFT code, r²SCAN+rVV10 single point (80 atoms, 3×3×3 k-mesh, spin-polarised, light settings): 9.7 min on 16 vCPUs (Intel Xeon)"}], "functionals with a Hubbard U": [{"method": "PBE+U", "program": "our DFT code", "values": {"magnetic order": "ferrimagnetic", "net spin moment": 5.0}, "minus_measured": {"net spin moment": 0.0}, "volume_above_measured_percent": 2.9, "vCPU_hours": 23, "longest_run": "Our DFT code, PBE+U relaxation (80 atoms, 3×3×3 k-mesh, spin-polarised, 5 steps): 5.3 min on 16 vCPUs (Intel Xeon)"}, {"method": "r²SCAN+U", "program": "our DFT code", "values": {"magnetic order": "ferrimagnetic", "net spin moment": 5.0}, "minus_measured": {"net spin moment": 0.0}, "volume_above_measured_percent": 0.5, "vCPU_hours": 15, "H100_GPU_hours": 0.095, "longest_run": "Our DFT code, r²SCAN+U single point (80 atoms, 2×2×2 k-mesh, spin-polarised, light settings): 5.2 min on 4 vCPUs (Intel Xeon Platinum 8488C)"}], "hybrid functionals": [{"method": "B3LYP", "program": "our DFT code", "qualified_as": {"magnetic order": "undecided"}, "values": {"magnetic order": "ferrimagnetic", "net spin moment": 5.0}, "minus_measured": {"net spin moment": 0.0}, "volume_above_measured_percent": 2.3, "vCPU_hours": 120, "longest_run": "Our DFT code, B3LYP relaxation (80 atoms, 2 k-points, spin-polarised, 5 steps): 30 min on 32 vCPUs (Intel Xeon)"}, {"method": "HSE06", "program": "our DFT code", "qualified_as": {"magnetic order": "undecided"}, "values": {"magnetic order": "ferrimagnetic", "net spin moment": 5.0}, "minus_measured": {"net spin moment": 0.0}, "volume_above_measured_percent": -0.2, "vCPU_hours": 125, "longest_run": "Our DFT code, HSE06 relaxation (80 atoms, 2 k-points, spin-polarised, 5 steps): 40 min on 32 vCPUs (Intel Xeon)"}, {"method": "HSE06+D3", "program": "our DFT code", "qualified_as": {"magnetic order": "undecided"}, "values": {"magnetic order": "ferrimagnetic", "net spin moment": 5.0}, "minus_measured": {"net spin moment": 0.0}, "volume_above_measured_percent": -2.1, "vCPU_hours": 123, "longest_run": "Our DFT code, HSE06+D3 relaxation (80 atoms, 2 k-points, spin-polarised, 4 steps): 28 min on 32 vCPUs (Intel Xeon)"}, {"method": "HSEsol", "program": "our DFT code", "qualified_as": {"magnetic order": "undecided"}, "values": {"magnetic order": "ferrimagnetic", "net spin moment": 5.0}, "minus_measured": {"net spin moment": 0.0}, "volume_above_measured_percent": -2.8, "vCPU_hours": 123, "longest_run": "Our DFT code, HSEsol relaxation (80 atoms, 2 k-points, spin-polarised, 5 steps): 35 min on 32 vCPUs (Intel Xeon)"}, {"method": "PBE0", "program": "our DFT code", "qualified_as": {"magnetic order": "undecided"}, "values": {"magnetic order": "ferrimagnetic", "net spin moment": 5.0}, "minus_measured": {"net spin moment": 0.0}, "volume_above_measured_percent": -0.2, "vCPU_hours": 126, "longest_run": "Our DFT code, PBE0 relaxation (80 atoms, 2 k-points, spin-polarised, 4 steps): 32 min on 32 vCPUs (Intel Xeon)"}, {"method": "r²SCAN0", "program": "our DFT code", "qualified_as": {"magnetic order": "undecided"}, "values": {"magnetic order": "ferrimagnetic", "net spin moment": 5.0}, "minus_measured": {"net spin moment": 0.0}, "volume_above_measured_percent": -1.2, "vCPU_hours": 121, "longest_run": "Our DFT code, r²SCAN0 relaxation (80 atoms, 2 k-points, spin-polarised, 5 steps): 38 min on 32 vCPUs (Intel Xeon)"}, {"method": "r²SCANh", "program": "our DFT code", "qualified_as": {"magnetic order": "undecided"}, "values": {"magnetic order": "ferrimagnetic", "net spin moment": 5.0}, "minus_measured": {"net spin moment": 0.0}, "volume_above_measured_percent": -0.7, "vCPU_hours": 109, "longest_run": "Our DFT code, r²SCANh relaxation (80 atoms, 2 k-points, spin-polarised, 4 steps): 29 min on 32 vCPUs (Intel Xeon)"}]}, "without_a_value": [{"methods": ["AM05 in VASP"], "why": "Our set-up doesn't run it."}, {"methods": ["optB86b-vdW in VASP"]}, {"methods": ["optB88-vdW in VASP"], "why": "Our set-up doesn't run it."}, {"methods": ["vdW-DF-cx in VASP", "vdW-DF3-opt2 in VASP", "r²SCAN in ABINIT", "revTPSS in VASP"], "why": "It gave no result. It was stopped before it finished."}, {"methods": ["SCAN in VASP"], "why": "Our set-up doesn't run it."}, {"methods": ["r²SCAN-L in VASP"], "why": "Our set-up doesn't run it."}, {"methods": ["OFR2 in VASP"], "why": "Our set-up doesn't run it."}]}